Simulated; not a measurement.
{"formula": "ZrW2O8", "space_group": "P2_13", "property": "sound and Debye temperature", "units": {"Debye temperature": "K"}, "notes": ["The starting structure is a measured one from the Crystallography Open Database, with 44 atoms in the primitive cell.", "A method without structure_from relaxed the crystal itself. Its time sums all of its runs on this crystal, with any search of magnetic orders. A method with structure_from starts from that ground state, whose runs its time leaves out, and so does one with relaxed_again_from, which then relaxes the crystal by its own method. Runs on elements and free atoms, which many crystals share, are mostly left out too. Machines differ, so like runs' times can differ severalfold. K-points are counted before symmetry."], "measured": [{"quantity": "Debye temperature", "value": 333, "conditions": "by resonant ultrasound spectroscopy", "source": "quoted by Weck et al., 2017"}], "calculated": {"hybrid functionals": [{"method": "B3LYP, from the polycrystal's moduli", "program": "dft", "structure_from": "B3LYP", "calculation": "small strains in a hybrid", "notes": ["The DFT code strained the relaxed crystal in B3LYP. Its stresses are corrected for a coarse k-mesh by runs of r²SCAN."], "values": {"Debye temperature": 335}, "minus_measured": {"Debye temperature": 2}, "vCPU_hours": 2.0, "longest_run": "r²SCAN relaxation in a fixed cell for the elastic constants (44 atoms, 32 k-points, 7 steps): 3.2 min on 16 vCPUs (Intel Xeon)"}, {"method": "HSE06, from the polycrystal's moduli", "program": "dft", "structure_from": "HSE06", "calculation": "small strains in HSE06", "notes": ["The DFT code strained the relaxed crystal in HSE06. Its stresses are corrected for a coarse k-mesh by runs of r²SCAN."], "values": {"Debye temperature": 336}, "minus_measured": {"Debye temperature": 3}, "vCPU_hours": 2.4, "longest_run": "r²SCAN relaxation in a fixed cell for the elastic constants (44 atoms, 32 k-points, 6 steps): 3.8 min on 16 vCPUs (Intel Xeon)"}, {"method": "PBE0, from the polycrystal's moduli", "program": "dft", "structure_from": "PBE0", "calculation": "small strains in a hybrid", "notes": ["The DFT code strained the relaxed crystal in PBE0. Its stresses are corrected for a coarse k-mesh by runs of r²SCAN."], "values": {"Debye temperature": 336}, "minus_measured": {"Debye temperature": 3}, "vCPU_hours": 1.8, "longest_run": "r²SCAN relaxation in a fixed cell for the elastic constants (44 atoms, 32 k-points, 6 steps): 3.0 min on 16 vCPUs (Intel Xeon)"}, {"method": "r²SCAN0, from the polycrystal's moduli", "program": "dft", "structure_from": "r²SCAN0", "calculation": "small strains in a hybrid", "notes": ["The DFT code strained the relaxed crystal in r²SCAN0. Its stresses are corrected for a coarse k-mesh by runs of r²SCAN."], "values": {"Debye temperature": 338}, "minus_measured": {"Debye temperature": 5}, "vCPU_hours": 2.2, "longest_run": "r²SCAN relaxation in a fixed cell for the elastic constants (44 atoms, 32 k-points, 8 steps): 3.4 min on 16 vCPUs (Intel Xeon)"}, {"method": "r²SCANh, from the polycrystal's moduli", "program": "dft", "structure_from": "r²SCANh", "calculation": "small strains in a hybrid", "notes": ["The DFT code strained the relaxed crystal in r²SCANh. Its stresses are corrected for a coarse k-mesh by runs of r²SCAN."], "values": {"Debye temperature": 332}, "minus_measured": {"Debye temperature": -1}, "vCPU_hours": 1.4, "longest_run": "r²SCAN relaxation in a fixed cell for the elastic constants (44 atoms, 32 k-points, 7 steps): 88 s on 16 vCPUs (AMD EPYC)"}]}, "without_a_value": [{"methods": ["small strains in HSE06, on HSE06+D3"], "why": "It ran, and gave no value of this that we count. Its report says: There are no elastic constants in HSE06+D3. The strained cells are first relaxed in r²SCAN+rVV10, from HSE06+D3's structure. There a strain of about 1% moves atoms by up to 0.15 Å, too far for the stresses to be taken as linear in it. So in that functional, and at that lattice, the crystal is very soft along that motion, or unstable."}, {"methods": ["small strains in a hybrid, on HSEsol"], "why": "It ran, and gave no value of this that we count. Its report says: There are no elastic constants in HSEsol. A strained cell's energy doesn't fit a stress that is linear in the strain, as happens near an instability. That was in r²SCAN at the hybrid's lattice, where the cells are first relaxed, so none was run in the hybrid."}]}